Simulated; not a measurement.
{"formula": "Ni2TiGa", "space_group": "Fm-3m", "property": "cell", "units": {"volume": "Å³ per atom", "a": "Å"}, "notes": ["The measured volume is a single paper's, mostly at room temperature, and other papers' can differ from it by 1 or 2%.", "A calculated cell leaves out zero-point and thermal expansion, unless its method names them.", "The starting structure is a measured one from the Crystallography Open Database, with 4 atoms in the primitive cell.", "Each ground state has the lowest of a few collinear magnetic orders, which needn't be the real crystal's.", "A method without structure_from relaxed the crystal itself. Its time sums all of its runs on this crystal, with any search of magnetic orders. A method with structure_from starts from that ground state, whose runs its time leaves out, and so does one with relaxed_again_from, which then relaxes the crystal by its own method. Runs on elements and free atoms, which many crystals share, are mostly left out too. Machines differ, so like runs' times can differ severalfold. K-points are counted before symmetry."], "measured": [{"quantity": "volume", "value": 12.71, "conditions": "at an unlisted temperature", "source": "Dopovidi Akademii Nauk Ukrains'koi RSR, page 1329, 1962; COD 1522461"}, {"quantity": "a", "value": 5.88, "conditions": "at an unlisted temperature", "source": "Dopovidi Akademii Nauk Ukrains'koi RSR, page 1329, 1962; COD 1522461"}], "calculated": {"learned potentials": [{"method": "MACE-MPA-0 (a learned potential that was trained on PBE), at its own relaxed structure and not DFT's", "program": "UPET 0.3.1; MACE 0.3.16; ASE 3.30", "calculation": "a look by learned potentials", "values": {"volume": 12.71}, "minus_measured": {"volume": 0.0}, "vCPU_hours": 0.65, "longest_run": "The learned potentials MACE-MPA-0, PET-MAD, PET-OMat and PET-OMATPES, relaxation in each (22 atoms): 52 s on 4 vCPUs (AMD EPYC)", "time_is_shared_with": ["PET-OMATPES", "PET-OMat"]}, {"method": "PET-OMat (a learned potential that was trained on PBE), at its own relaxed structure and not DFT's", "program": "UPET 0.3.1; MACE 0.3.16; ASE 3.30", "calculation": "a look by learned potentials", "values": {"volume": 12.72}, "minus_measured": {"volume": 0.01}, "vCPU_hours": 0.65, "longest_run": "The learned potentials MACE-MPA-0, PET-MAD, PET-OMat and PET-OMATPES, relaxation in each (22 atoms): 52 s on 4 vCPUs (AMD EPYC)", "time_is_shared_with": ["PET-OMATPES", "MACE-MPA-0"]}, {"method": "PET-OMATPES (a learned potential that was trained on r²SCAN), at its own relaxed structure and not DFT's", "program": "UPET 0.3.1; MACE 0.3.16; ASE 3.30", "calculation": "a look by learned potentials", "values": {"volume": 12.41}, "minus_measured": {"volume": -0.3}, "vCPU_hours": 0.65, "longest_run": "The learned potentials MACE-MPA-0, PET-MAD, PET-OMat and PET-OMATPES, relaxation in each (22 atoms): 52 s on 4 vCPUs (AMD EPYC)", "time_is_shared_with": ["PET-OMat", "MACE-MPA-0"]}], "the local density approximation": [{"method": "LDA", "program": "our DFT code", "values": {"volume": 11.87, "a": 5.748}, "minus_measured": {"volume": -0.84, "a": -0.132}, "volume_above_measured_percent": -6.6, "magnetic_order": "none", "vCPU_hours": 0.11, "longest_run": "Our DFT code, LDA single point (8 atoms, 432 k-points, spin-polarised, light settings): 9 s on 4 vCPUs (AMD EPYC)"}], "GGAs": [{"method": "AM05", "program": "VASP 6.6.1", "values": {"volume": 12.24, "a": 5.808}, "minus_measured": {"volume": -0.47, "a": -0.072}, "volume_above_measured_percent": -3.6, "magnetic_order": "none"}, {"method": "BLYP", "program": "our DFT code", "values": {"volume": 13.35, "a": 5.978}, "minus_measured": {"volume": 0.64, "a": 0.098}, "volume_above_measured_percent": 5.1, "magnetic_order": "none", "vCPU_hours": 0.12, "longest_run": "Our DFT code, BLYP single point (8 atoms, 432 k-points, spin-polarised, light settings): 12 s on 4 vCPUs (AMD EPYC)"}, {"method": "PBE", "program": "VASP 6.6.1", "values": {"volume": 12.81, "a": 5.896}, "minus_measured": {"volume": 0.1, "a": 0.016}, "volume_above_measured_percent": 0.8, "magnetic_order": "none"}, {"method": "PBE", "program": "our DFT code", "values": {"volume": 12.8, "a": 5.894}, "minus_measured": {"volume": 0.09, "a": 0.014}, "volume_above_measured_percent": 0.7, "magnetic_order": "none", "vCPU_hours": 0.12, "longest_run": "Our DFT code, PBE relaxation (4 atoms, 16×16×16 k-mesh, 4 steps): 10 s on 4 vCPUs (Intel Xeon)"}, {"method": "PBEsol", "program": "our DFT code", "values": {"volume": 12.26, "a": 5.811}, "minus_measured": {"volume": -0.45, "a": -0.069}, "volume_above_measured_percent": -3.5, "magnetic_order": "none", "vCPU_hours": 0.12, "longest_run": "Our DFT code, PBEsol relaxation (4 atoms, 16×16×16 k-mesh, 4 steps): 10 s on 4 vCPUs (Intel Xeon)"}, {"method": "PBEsol", "program": "VASP 6.6.1", "values": {"volume": 12.28, "a": 5.814}, "minus_measured": {"volume": -0.43, "a": -0.066}, "volume_above_measured_percent": -3.4, "magnetic_order": "none"}, {"method": "revPBE", "program": "our DFT code", "values": {"volume": 13.04, "a": 5.932}, "minus_measured": {"volume": 0.33, "a": 0.052}, "volume_above_measured_percent": 2.7, "magnetic_order": "none", "vCPU_hours": 0.13, "longest_run": "Our DFT code, revPBE single point (8 atoms, 432 k-points, spin-polarised, light settings): 12 s on 4 vCPUs (Intel Xeon)"}, {"method": "RPBE", "program": "our DFT code", "values": {"volume": 13.14, "a": 5.946}, "minus_measured": {"volume": 0.43, "a": 0.066}, "volume_above_measured_percent": 3.4, "magnetic_order": "none", "vCPU_hours": 0.12, "longest_run": "Our DFT code, RPBE single point (8 atoms, 432 k-points, spin-polarised, light settings): 10 s on 4 vCPUs (Intel Xeon)"}], "GGAs with dispersion forces": [{"method": "BEEF-vdW", "program": "VASP 6.6.1", "values": {"volume": 12.96, "a": 5.919}, "minus_measured": {"volume": 0.25, "a": 0.039}, "volume_above_measured_percent": 2.0, "magnetic_order": "none"}, {"method": "optB86b-vdW", "program": "VASP 6.6.1", "values": {"volume": 12.51, "a": 5.85}, "minus_measured": {"volume": -0.2, "a": -0.03}, "volume_above_measured_percent": -1.5, "magnetic_order": "none"}, {"method": "optB88-vdW", "program": "VASP 6.6.1", "values": {"volume": 12.73, "a": 5.883}, "minus_measured": {"volume": 0.02, "a": 0.003}, "volume_above_measured_percent": 0.2, "magnetic_order": "none"}, {"method": "PBE+D3", "program": "our DFT code", "values": {"volume": 12.31, "a": 5.819}, "minus_measured": {"volume": -0.4, "a": -0.061}, "volume_above_measured_percent": -3.1, "magnetic_order": "none", "vCPU_hours": 0.12, "longest_run": "Our DFT code, PBE+D3 single point (8 atoms, 432 k-points, spin-polarised, light settings): 11 s on 4 vCPUs (Intel Xeon)"}, {"method": "rev-vdW-DF2", "program": "VASP 6.6.1", "values": {"volume": 12.56, "a": 5.857}, "minus_measured": {"volume": -0.15, "a": -0.023}, "volume_above_measured_percent": -1.2, "magnetic_order": "none"}, {"method": "revPBE+D3", "program": "our DFT code", "values": {"volume": 12.11, "a": 5.786}, "minus_measured": {"volume": -0.6, "a": -0.094}, "volume_above_measured_percent": -4.7, "magnetic_order": "none", "vCPU_hours": 0.12, "longest_run": "Our DFT code, revPBE+D3 single point (8 atoms, 432 k-points, spin-polarised, light settings): 9 s on 4 vCPUs (AMD EPYC)"}, {"method": "rVV10", "program": "VASP 6.6.1", "values": {"volume": 12.95, "a": 5.918}, "minus_measured": {"volume": 0.24, "a": 0.038}, "volume_above_measured_percent": 2.0, "magnetic_order": "none"}, {"method": "vdW-DF-cx", "program": "VASP 6.6.1", "values": {"volume": 12.36, "a": 5.825}, "minus_measured": {"volume": -0.35, "a": -0.055}, "volume_above_measured_percent": -2.8, "magnetic_order": "none"}, {"method": "vdW-DF2", "program": "VASP 6.6.1", "values": {"volume": 13.7, "a": 6.029}, "minus_measured": {"volume": 0.99, "a": 0.149}, "volume_above_measured_percent": 7.8, "magnetic_order": "none"}, {"method": "vdW-DF3-opt2", "program": "VASP 6.6.1", "values": {"volume": 12.51, "a": 5.85}, "minus_measured": {"volume": -0.2, "a": -0.03}, "volume_above_measured_percent": -1.5, "magnetic_order": "none"}], "meta-GGAs": [{"method": "LAK", "program": "VASP 6.6.1", "values": {"volume": 13.0, "a": 5.925}, "minus_measured": {"volume": 0.29, "a": 0.045}, "volume_above_measured_percent": 2.3, "magnetic_order": "antiferromagnetic"}, {"method": "MS2", "program": "VASP 6.6.1", "values": {"volume": 12.32, "a": 5.82}, "minus_measured": {"volume": -0.39, "a": -0.06}, "volume_above_measured_percent": -3.0, "magnetic_order": "none"}, {"method": "OFR2", "program": "VASP 6.6.1", "values": {"volume": 12.3, "a": 5.816}, "minus_measured": {"volume": -0.41, "a": -0.064}, "volume_above_measured_percent": -3.2, "magnetic_order": "none"}, {"method": "revTPSS", "program": "VASP 6.6.1", "values": {"volume": 12.26, "a": 5.81}, "minus_measured": {"volume": -0.45, "a": -0.07}, "volume_above_measured_percent": -3.5, "magnetic_order": "none"}, {"method": "r²SCAN", "program": "our DFT code", "values": {"volume": 12.4, "a": 5.833}, "minus_measured": {"volume": -0.31, "a": -0.047}, "volume_above_measured_percent": -2.4, "magnetic_order": "none", "vCPU_hours": 0.15, "longest_run": "Our DFT code, r²SCAN single point (8 atoms, 432 k-points, spin-polarised, light settings): 14 s on 4 vCPUs (Intel Xeon)"}, {"method": "r²SCAN", "program": "VASP 6.6.1", "values": {"volume": 12.39, "a": 5.831}, "minus_measured": {"volume": -0.32, "a": -0.049}, "volume_above_measured_percent": -2.5, "magnetic_order": "none"}, {"method": "r²SCAN", "program": "ABINIT 10.8.3", "values": {"volume": 12.48, "a": 5.844}, "minus_measured": {"volume": -0.23, "a": -0.036}, "volume_above_measured_percent": -1.8, "magnetic_order": "none"}, {"method": "r²SCAN+D3", "program": "our DFT code", "values": {"volume": 12.19, "a": 5.8}, "minus_measured": {"volume": -0.52, "a": -0.08}, "volume_above_measured_percent": -4.0, "magnetic_order": "none", "vCPU_hours": 0.16, "longest_run": "Our DFT code, r²SCAN+D3 single point (8 atoms, 432 k-points, spin-polarised, light settings): 14 s on 4 vCPUs (Intel Xeon)"}, {"method": "r²SCAN+D4", "program": "our DFT code", "values": {"volume": 12.29, "a": 5.816}, "minus_measured": {"volume": -0.42, "a": -0.064}, "volume_above_measured_percent": -3.2, "magnetic_order": "none", "vCPU_hours": 0.14, "longest_run": "Our DFT code, r²SCAN+D4 single point (8 atoms, 432 k-points, spin-polarised, light settings): 12 s on 4 vCPUs (Intel Xeon)"}, {"method": "r²SCAN+rVV10", "program": "our DFT code", "values": {"volume": 12.29, "a": 5.815}, "minus_measured": {"volume": -0.42, "a": -0.065}, "volume_above_measured_percent": -3.3, "magnetic_order": "none", "vCPU_hours": 0.17, "longest_run": "Our DFT code, r²SCAN+rVV10 single point (8 atoms, 432 k-points, spin-polarised, light settings): 12 s on 4 vCPUs (AMD EPYC)"}, {"method": "r²SCAN-L", "program": "VASP 6.6.1", "values": {"volume": 12.6, "a": 5.864}, "minus_measured": {"volume": -0.11, "a": -0.016}, "volume_above_measured_percent": -0.8, "magnetic_order": "none"}], "hybrid functionals": [{"method": "B3LYP", "program": "our DFT code", "values": {"volume": 12.87, "a": 5.904}, "minus_measured": {"volume": 0.16, "a": 0.024}, "volume_above_measured_percent": 1.3, "magnetic_order": "ferromagnetic", "vCPU_hours": 2.8, "longest_run": "Our DFT code, B3LYP relaxation (4 atoms, 432 k-points, spin-polarised, 6 steps): 5.0 min on 16 vCPUs (Intel Xeon)"}, {"method": "HSE06", "program": "our DFT code", "values": {"volume": 12.42, "a": 5.835}, "minus_measured": {"volume": -0.29, "a": -0.045}, "volume_above_measured_percent": -2.3, "magnetic_order": "ferromagnetic", "vCPU_hours": 1.6, "longest_run": "Our DFT code, HSE06 relaxation (4 atoms, 432 k-points, spin-polarised, 3 steps): 82 s on 16 vCPUs (AMD EPYC)"}, {"method": "HSE06+D3", "program": "our DFT code", "values": {"volume": 11.85, "a": 5.744}, "minus_measured": {"volume": -0.86, "a": -0.136}, "volume_above_measured_percent": -6.8, "magnetic_order": "ferromagnetic", "vCPU_hours": 3.7, "longest_run": "Our DFT code, HSE06+D3 relaxation (4 atoms, 432 k-points, spin-polarised, 5 steps): 7.5 min on 16 vCPUs (Intel Xeon)"}, {"method": "HSEsol", "program": "our DFT code", "values": {"volume": 12.07, "a": 5.779}, "minus_measured": {"volume": -0.64, "a": -0.101}, "volume_above_measured_percent": -5.0, "magnetic_order": "ferromagnetic", "vCPU_hours": 1.9, "longest_run": "Our DFT code, HSEsol relaxation (4 atoms, 432 k-points, spin-polarised, 4 steps): 3.0 min on 16 vCPUs (AMD EPYC)"}, {"method": "PBE0", "program": "our DFT code", "values": {"volume": 12.4, "a": 5.832}, "minus_measured": {"volume": -0.31, "a": -0.048}, "volume_above_measured_percent": -2.4, "magnetic_order": "ferromagnetic", "vCPU_hours": 1.6, "longest_run": "Our DFT code, PBE0 relaxation (4 atoms, 432 k-points, spin-polarised, 2 steps): 85 s on 16 vCPUs (AMD EPYC)"}, {"method": "r²SCAN0", "program": "our DFT code", "values": {"volume": 12.23, "a": 5.805}, "minus_measured": {"volume": -0.48, "a": -0.075}, "volume_above_measured_percent": -3.8, "magnetic_order": "ferromagnetic", "vCPU_hours": 3.6, "longest_run": "Our DFT code, r²SCAN0 relaxation (4 atoms, 432 k-points, spin-polarised, 4 steps): 4.3 min on 16 vCPUs (AMD EPYC)"}, {"method": "r²SCANh", "program": "our DFT code", "values": {"volume": 12.31, "a": 5.818}, "minus_measured": {"volume": -0.4, "a": -0.062}, "volume_above_measured_percent": -3.1, "magnetic_order": "ferromagnetic", "vCPU_hours": 2.3, "longest_run": "Our DFT code, r²SCANh relaxation (4 atoms, 432 k-points, spin-polarised, 4 steps): 5.6 min on 16 vCPUs (AMD EPYC)"}]}, "without_a_value": [{"methods": ["SCAN in VASP"], "why": "Our set-up doesn't run it."}, {"methods": ["PBE+U in our DFT code"], "why": "Our set-up doesn't run it: PBE+U's Hubbard U and elements' energies were fitted to oxides, and don't hold in an alloy."}]}